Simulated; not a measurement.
{"formula": "Na5Al3F14", "space_group": "P4/mnc", "property": "cell", "units": {"volume": "Å³ per atom", "a": "Å", "c": "Å"}, "notes": ["The measured volume is a single paper's, mostly at room temperature, and other papers' can differ from it by 1 or 2%.", "A calculated cell leaves out zero-point and thermal expansion, unless its method names them.", "The starting structure is a measured one from the Crystallography Open Database, with 44 atoms in the primitive cell.", "A method without structure_from relaxed the crystal itself. Its time sums all of its runs on this crystal, with any search of magnetic orders. A method with structure_from starts from that ground state, whose runs its time leaves out, and so does one with relaxed_again_from, which then relaxes the crystal by its own method. Runs on elements and free atoms, which many crystals share, are mostly left out too. Machines differ, so like runs' times can differ severalfold. K-points are counted before symmetry."], "measured": [{"quantity": "volume", "value": 11.63, "conditions": "at an unlisted temperature", "source": "Jacoboni et al., Journal of Solid State Chemistry, 1981; COD 9012139"}, {"quantity": "a", "value": 7.014, "conditions": "at an unlisted temperature", "source": "Jacoboni et al., Journal of Solid State Chemistry, 1981; COD 9012139"}, {"quantity": "c", "value": 10.402, "conditions": "at an unlisted temperature", "source": "Jacoboni et al., Journal of Solid State Chemistry, 1981; COD 9012139"}], "calculated": {"learned potentials": [{"method": "MACE-MPA-0 (a learned potential that was trained on PBE), at its own relaxed structure and not DFT's", "program": "UPET 0.3.1; MACE 0.3.16; ASE 3.30", "calculation": "a look by learned potentials", "values": {"volume": 12.27}, "minus_measured": {"volume": 0.64}, "vCPU_hours": 0.62, "longest_run": "The learned potentials MACE-MPA-0, PET-MAD, PET-OMat and PET-OMATPES, relaxation in each (44 atoms): 58 s on 4 vCPUs (AMD EPYC)", "time_is_shared_with": ["PET-MAD", "PET-OMATPES", "PET-OMat"]}, {"method": "PET-MAD (a learned potential that was trained on r²SCAN), at its own relaxed structure and not DFT's", "program": "UPET 0.3.1; MACE 0.3.16; ASE 3.30", "calculation": "a look by learned potentials", "values": {"volume": 11.4}, "minus_measured": {"volume": -0.23}, "vCPU_hours": 0.62, "longest_run": "The learned potentials MACE-MPA-0, PET-MAD, PET-OMat and PET-OMATPES, relaxation in each (44 atoms): 58 s on 4 vCPUs (AMD EPYC)", "time_is_shared_with": ["PET-OMATPES", "PET-OMat", "MACE-MPA-0"]}, {"method": "PET-OMat (a learned potential that was trained on PBE), at its own relaxed structure and not DFT's", "program": "UPET 0.3.1; MACE 0.3.16; ASE 3.30", "calculation": "a look by learned potentials", "values": {"volume": 12.15}, "minus_measured": {"volume": 0.52}, "vCPU_hours": 0.62, "longest_run": "The learned potentials MACE-MPA-0, PET-MAD, PET-OMat and PET-OMATPES, relaxation in each (44 atoms): 58 s on 4 vCPUs (AMD EPYC)", "time_is_shared_with": ["PET-MAD", "PET-OMATPES", "MACE-MPA-0"]}, {"method": "PET-OMATPES (a learned potential that was trained on r²SCAN), at its own relaxed structure and not DFT's", "program": "UPET 0.3.1; MACE 0.3.16; ASE 3.30", "calculation": "a look by learned potentials", "values": {"volume": 11.27}, "minus_measured": {"volume": -0.36}, "vCPU_hours": 0.62, "longest_run": "The learned potentials MACE-MPA-0, PET-MAD, PET-OMat and PET-OMATPES, relaxation in each (44 atoms): 58 s on 4 vCPUs (AMD EPYC)", "time_is_shared_with": ["PET-MAD", "PET-OMat", "MACE-MPA-0"]}], "the local density approximation": [{"method": "LDA", "program": "our DFT code", "values": {"volume": 10.82, "a": 6.841, "c": 10.176}, "minus_measured": {"volume": -0.81, "a": -0.173, "c": -0.226}, "volume_above_measured_percent": -6.9, "vCPU_hours": 0.31, "longest_run": "Our DFT code, LDA single point with band energies (44 atoms, 36 k-points, bands at 33 k-points): 42 s on 16 vCPUs (Intel Xeon)"}], "GGAs": [{"method": "AM05", "program": "VASP 6.6.1", "values": {"volume": 12.07, "a": 7.097, "c": 10.541}, "minus_measured": {"volume": 0.44, "a": 0.083, "c": 0.139}, "volume_above_measured_percent": 3.8}, {"method": "BLYP", "program": "our DFT code", "values": {"volume": 12.47, "a": 7.189, "c": 10.614}, "minus_measured": {"volume": 0.84, "a": 0.175, "c": 0.212}, "volume_above_measured_percent": 7.2, "vCPU_hours": 0.22, "longest_run": "Our DFT code, BLYP single point (44 atoms, 36 k-points, spin-polarised): 27 s on 4 vCPUs (AMD EPYC)"}, {"method": "PBE", "program": "VASP 6.6.1", "values": {"volume": 12.24, "a": 7.138, "c": 10.575}, "minus_measured": {"volume": 0.61, "a": 0.124, "c": 0.173}, "volume_above_measured_percent": 5.3}, {"method": "PBE", "program": "our DFT code", "values": {"volume": 12.23, "a": 7.136, "c": 10.571}, "minus_measured": {"volume": 0.6, "a": 0.122, "c": 0.169}, "volume_above_measured_percent": 5.2, "vCPU_hours": 0.29, "longest_run": "Our DFT code, PBE relaxation (44 atoms, 36 k-points, 7 steps): 30 s on 16 vCPUs (AMD EPYC)"}, {"method": "PBEsol", "program": "our DFT code", "values": {"volume": 11.68, "a": 7.019, "c": 10.433}, "minus_measured": {"volume": 0.05, "a": 0.005, "c": 0.031}, "volume_above_measured_percent": 0.4, "vCPU_hours": 0.39, "longest_run": "Our DFT code, PBEsol single point with band energies (44 atoms, 36 k-points, bands at 34 k-points): 52 s on 16 vCPUs (Intel Xeon)"}, {"method": "PBEsol", "program": "VASP 6.6.1", "values": {"volume": 11.71, "a": 7.021, "c": 10.449}, "minus_measured": {"volume": 0.08, "a": 0.007, "c": 0.047}, "volume_above_measured_percent": 0.7}, {"method": "revPBE", "program": "our DFT code", "values": {"volume": 12.96, "a": 7.274, "c": 10.776}, "minus_measured": {"volume": 1.33, "a": 0.26, "c": 0.374}, "volume_above_measured_percent": 11.4, "vCPU_hours": 0.22, "longest_run": "Our DFT code, revPBE single point (44 atoms, 36 k-points, spin-polarised): 28 s on 4 vCPUs (AMD EPYC)"}, {"method": "RPBE", "program": "our DFT code", "values": {"volume": 13.06, "a": 7.295, "c": 10.803}, "minus_measured": {"volume": 1.43, "a": 0.281, "c": 0.401}, "volume_above_measured_percent": 12.3, "vCPU_hours": 0.23, "longest_run": "Our DFT code, RPBE single point (44 atoms, 36 k-points, spin-polarised): 28 s on 4 vCPUs (AMD EPYC)"}], "GGAs with dispersion forces": [{"method": "BEEF-vdW", "program": "VASP 6.6.1", "values": {"volume": 12.38, "a": 7.161, "c": 10.622}, "minus_measured": {"volume": 0.75, "a": 0.147, "c": 0.22}, "volume_above_measured_percent": 6.4}, {"method": "optB86b-vdW", "program": "VASP 6.6.1", "values": {"volume": 11.69, "a": 7.015, "c": 10.455}, "minus_measured": {"volume": 0.06, "a": 0.001, "c": 0.053}, "volume_above_measured_percent": 0.5}, {"method": "optB88-vdW", "program": "VASP 6.6.1", "values": {"volume": 11.66, "a": 7.011, "c": 10.439}, "minus_measured": {"volume": 0.03, "a": -0.003, "c": 0.037}, "volume_above_measured_percent": 0.3}, {"method": "PBE+D3", "program": "our DFT code", "values": {"volume": 11.78, "a": 7.042, "c": 10.451}, "minus_measured": {"volume": 0.15, "a": 0.028, "c": 0.049}, "volume_above_measured_percent": 1.3, "vCPU_hours": 0.23, "longest_run": "Our DFT code, PBE+D3 single point (44 atoms, 36 k-points, spin-polarised): 28 s on 4 vCPUs (AMD EPYC)"}, {"method": "rev-vdW-DF2", "program": "VASP 6.6.1", "values": {"volume": 11.76, "a": 7.031, "c": 10.468}, "minus_measured": {"volume": 0.13, "a": 0.017, "c": 0.066}, "volume_above_measured_percent": 1.1}, {"method": "revPBE+D3", "program": "our DFT code", "values": {"volume": 12.02, "a": 7.084, "c": 10.54}, "minus_measured": {"volume": 0.39, "a": 0.07, "c": 0.138}, "volume_above_measured_percent": 3.4, "vCPU_hours": 0.3, "longest_run": "Our DFT code, revPBE+D3 relaxation (44 atoms, 36 k-points, 6 steps): 29 s on 16 vCPUs (AMD EPYC)"}, {"method": "rVV10", "program": "VASP 6.6.1", "values": {"volume": 11.73, "a": 7.032, "c": 10.439}, "minus_measured": {"volume": 0.1, "a": 0.018, "c": 0.037}, "volume_above_measured_percent": 0.9}, {"method": "vdW-DF-cx", "program": "VASP 6.6.1", "values": {"volume": 11.9, "a": 7.049, "c": 10.538}, "minus_measured": {"volume": 0.27, "a": 0.035, "c": 0.136}, "volume_above_measured_percent": 2.3}, {"method": "vdW-DF2", "program": "VASP 6.6.1", "values": {"volume": 12.12, "a": 7.113, "c": 10.536}, "minus_measured": {"volume": 0.49, "a": 0.099, "c": 0.134}, "volume_above_measured_percent": 4.2}, {"method": "vdW-DF3-opt2", "program": "VASP 6.6.1", "values": {"volume": 11.62, "a": 7.001, "c": 10.428}, "minus_measured": {"volume": -0.01, "a": -0.013, "c": 0.026}, "volume_above_measured_percent": -0.1}], "meta-GGAs": [{"method": "LAK", "program": "VASP 6.6.1", "values": {"volume": 11.19, "a": 6.922, "c": 10.28}, "minus_measured": {"volume": -0.44, "a": -0.092, "c": -0.122}, "volume_above_measured_percent": -3.7}, {"method": "MS2", "program": "VASP 6.6.1", "values": {"volume": 11.47, "a": 6.974, "c": 10.379}, "minus_measured": {"volume": -0.16, "a": -0.04, "c": -0.023}, "volume_above_measured_percent": -1.4}, {"method": "OFR2", "program": "VASP 6.6.1", "values": {"volume": 11.36, "a": 6.945, "c": 10.358}, "minus_measured": {"volume": -0.27, "a": -0.069, "c": -0.044}, "volume_above_measured_percent": -2.4}, {"method": "revTPSS", "program": "VASP 6.6.1", "values": {"volume": 11.95, "a": 7.068, "c": 10.526}, "minus_measured": {"volume": 0.32, "a": 0.054, "c": 0.124}, "volume_above_measured_percent": 2.8}, {"method": "r²SCAN", "program": "our DFT code", "values": {"volume": 11.4, "a": 6.952, "c": 10.375}, "minus_measured": {"volume": -0.23, "a": -0.062, "c": -0.027}, "volume_above_measured_percent": -2.0, "vCPU_hours": 0.64, "longest_run": "Our DFT code, r²SCAN single point (44 atoms, 36 k-points, spin-polarised): 46 s on 16 vCPUs (Intel Xeon)"}, {"method": "r²SCAN", "program": "VASP 6.6.1", "values": {"volume": 11.34, "a": 6.943, "c": 10.351}, "minus_measured": {"volume": -0.29, "a": -0.071, "c": -0.051}, "volume_above_measured_percent": -2.5}, {"method": "r²SCAN", "program": "ABINIT 10.8.3", "values": {"volume": 11.48, "a": 6.968, "c": 10.401}, "minus_measured": {"volume": -0.15, "a": -0.046, "c": -0.001}, "volume_above_measured_percent": -1.3}, {"method": "r²SCAN+D3", "program": "our DFT code", "values": {"volume": 11.21, "a": 6.915, "c": 10.314}, "minus_measured": {"volume": -0.42, "a": -0.099, "c": -0.088}, "volume_above_measured_percent": -3.6, "vCPU_hours": 0.45, "longest_run": "Our DFT code, r²SCAN+D3 relaxation (44 atoms, 36 k-points, 7 steps): 28 s on 16 vCPUs (Intel Xeon)"}, {"method": "r²SCAN+D4", "program": "our DFT code", "values": {"volume": 11.31, "a": 6.937, "c": 10.338}, "minus_measured": {"volume": -0.32, "a": -0.077, "c": -0.064}, "volume_above_measured_percent": -2.8, "vCPU_hours": 0.49, "longest_run": "Our DFT code, r²SCAN+D4 single point (44 atoms, 96 k-points): 43 s on 16 vCPUs (Intel Xeon)"}, {"method": "r²SCAN+rVV10", "program": "our DFT code", "values": {"volume": 11.19, "a": 6.909, "c": 10.318}, "minus_measured": {"volume": -0.44, "a": -0.105, "c": -0.084}, "volume_above_measured_percent": -3.8, "vCPU_hours": 0.43, "longest_run": "Our DFT code, r²SCAN+rVV10 relaxation (44 atoms, 36 k-points, 6 steps): 25 s on 16 vCPUs (Intel Xeon)"}, {"method": "r²SCAN-L", "program": "VASP 6.6.1", "values": {"volume": 11.39, "a": 6.954, "c": 10.36}, "minus_measured": {"volume": -0.24, "a": -0.06, "c": -0.042}, "volume_above_measured_percent": -2.1}, {"method": "SCAN", "program": "VASP 6.6.1", "values": {"volume": 11.19, "a": 6.917, "c": 10.293}, "minus_measured": {"volume": -0.44, "a": -0.097, "c": -0.109}, "volume_above_measured_percent": -3.8}], "hybrid functionals": [{"method": "B3LYP", "program": "our DFT code", "values": {"volume": 11.94, "a": 7.079, "c": 10.48}, "minus_measured": {"volume": 0.31, "a": 0.065, "c": 0.078}, "volume_above_measured_percent": 2.6, "vCPU_hours": 1.4, "longest_run": "Our DFT code, B3LYP relaxation (44 atoms, 8 k-points, 7 steps): 2.4 min on 16 vCPUs (Intel Xeon)"}, {"method": "HSE06", "program": "our DFT code", "values": {"volume": 11.77, "a": 7.042, "c": 10.448}, "minus_measured": {"volume": 0.14, "a": 0.028, "c": 0.046}, "volume_above_measured_percent": 1.2, "vCPU_hours": 1.6, "longest_run": "Our DFT code, HSE06 relaxation (44 atoms, 8 k-points, 5 steps): 2.1 min on 16 vCPUs (Intel Xeon)"}, {"method": "HSE06", "program": "VASP 6.6.1", "values": {"volume": 11.8, "a": 7.046, "c": 10.459}, "minus_measured": {"volume": 0.17, "a": 0.032, "c": 0.057}, "volume_above_measured_percent": 1.5}, {"method": "HSE06+D3", "program": "our DFT code", "values": {"volume": 11.27, "a": 6.937, "c": 10.304}, "minus_measured": {"volume": -0.36, "a": -0.077, "c": -0.098}, "volume_above_measured_percent": -3.1, "vCPU_hours": 0.98, "longest_run": "Our DFT code, HSE06+D3 relaxation (44 atoms, 8 k-points, 5 steps): 49 s on 16 vCPUs (AMD EPYC)"}, {"method": "HSEsol", "program": "our DFT code", "values": {"volume": 11.35, "a": 6.945, "c": 10.35}, "minus_measured": {"volume": -0.28, "a": -0.069, "c": -0.052}, "volume_above_measured_percent": -2.4, "vCPU_hours": 2.2, "longest_run": "Our DFT code, HSEsol relaxation (44 atoms, 8 k-points, 5 steps): 4.8 min on 16 vCPUs (Intel Xeon)"}, {"method": "PBE0", "program": "our DFT code", "values": {"volume": 11.78, "a": 7.043, "c": 10.452}, "minus_measured": {"volume": 0.15, "a": 0.029, "c": 0.05}, "volume_above_measured_percent": 1.3, "vCPU_hours": 1.7, "longest_run": "Our DFT code, PBE0 relaxation (44 atoms, 8 k-points, 5 steps): 2.6 min on 16 vCPUs (AMD EPYC)"}, {"method": "r²SCAN0", "program": "our DFT code", "values": {"volume": 11.23, "a": 6.92, "c": 10.318}, "minus_measured": {"volume": -0.4, "a": -0.094, "c": -0.084}, "volume_above_measured_percent": -3.4, "vCPU_hours": 1.2, "longest_run": "Our DFT code, r²SCAN0 relaxation (44 atoms, 8 k-points, 5 steps): 78 s on 16 vCPUs (Intel Xeon)"}, {"method": "r²SCANh", "program": "our DFT code", "values": {"volume": 11.32, "a": 6.938, "c": 10.351}, "minus_measured": {"volume": -0.31, "a": -0.076, "c": -0.051}, "volume_above_measured_percent": -2.6, "vCPU_hours": 1.3, "longest_run": "Our DFT code, r²SCANh relaxation (44 atoms, 8 k-points, 5 steps): 80 s on 16 vCPUs (Intel Xeon)"}]}}